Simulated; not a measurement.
{"formula": "TaB2", "space_group": "P6/mmm", "property": "cell", "units": {"volume": "Å³ per atom", "a": "Å", "c": "Å"}, "notes": ["The measured volume is a single paper's, mostly at room temperature, and other papers' can differ from it by 1 or 2%.", "A calculated cell leaves out zero-point and thermal expansion, unless its method names them.", "The starting structure is a measured one from the Crystallography Open Database, with 3 atoms in the primitive cell.", "A method without structure_from relaxed the crystal itself. Its time sums all of its runs on this crystal, with any search of magnetic orders. A method with structure_from starts from that ground state, whose runs its time leaves out, and so does one with relaxed_again_from, which then relaxes the crystal by its own method. Runs on elements and free atoms, which many crystals share, are mostly left out too. Machines differ, so like runs' times can differ severalfold. K-points are counted before symmetry."], "measured": [{"quantity": "volume", "value": 8.98, "conditions": "at an unlisted temperature", "source": "Rieger et al., Monatshefte für Chemie - Chemical Monthly, 1965; COD 1510838"}, {"quantity": "a", "value": 3.098, "conditions": "at an unlisted temperature", "source": "Rieger et al., Monatshefte für Chemie - Chemical Monthly, 1965; COD 1510838"}, {"quantity": "c", "value": 3.24, "conditions": "at an unlisted temperature", "source": "Rieger et al., Monatshefte für Chemie - Chemical Monthly, 1965; COD 1510838"}], "calculated": {"learned potentials": [{"method": "MACE-MPA-0 (a learned potential that was trained on PBE), at its own relaxed structure and not DFT's", "program": "UPET 0.3.1; MACE 0.3.16; ASE 3.30", "calculation": "a look by learned potentials", "values": {"volume": 9.22}, "minus_measured": {"volume": 0.24}, "vCPU_hours": 0.29, "longest_run": "The learned potentials MACE-MPA-0, PET-MAD, PET-OMat and PET-OMATPES, relaxation in each (19 atoms): 30 s on 4 vCPUs (AMD EPYC)", "time_is_shared_with": ["PET-MAD", "PET-OMATPES", "PET-OMat"]}, {"method": "PET-MAD (a learned potential that was trained on r²SCAN), at its own relaxed structure and not DFT's", "program": "UPET 0.3.1; MACE 0.3.16; ASE 3.30", "calculation": "a look by learned potentials", "values": {"volume": 9.12}, "minus_measured": {"volume": 0.14}, "vCPU_hours": 0.29, "longest_run": "The learned potentials MACE-MPA-0, PET-MAD, PET-OMat and PET-OMATPES, relaxation in each (19 atoms): 30 s on 4 vCPUs (AMD EPYC)", "time_is_shared_with": ["PET-OMATPES", "PET-OMat", "MACE-MPA-0"]}, {"method": "PET-OMat (a learned potential that was trained on PBE), at its own relaxed structure and not DFT's", "program": "UPET 0.3.1; MACE 0.3.16; ASE 3.30", "calculation": "a look by learned potentials", "values": {"volume": 9.22}, "minus_measured": {"volume": 0.24}, "vCPU_hours": 0.29, "longest_run": "The learned potentials MACE-MPA-0, PET-MAD, PET-OMat and PET-OMATPES, relaxation in each (19 atoms): 30 s on 4 vCPUs (AMD EPYC)", "time_is_shared_with": ["PET-MAD", "PET-OMATPES", "MACE-MPA-0"]}, {"method": "PET-OMATPES (a learned potential that was trained on r²SCAN), at its own relaxed structure and not DFT's", "program": "UPET 0.3.1; MACE 0.3.16; ASE 3.30", "calculation": "a look by learned potentials", "values": {"volume": 9.15}, "minus_measured": {"volume": 0.17}, "vCPU_hours": 0.29, "longest_run": "The learned potentials MACE-MPA-0, PET-MAD, PET-OMat and PET-OMATPES, relaxation in each (19 atoms): 30 s on 4 vCPUs (AMD EPYC)", "time_is_shared_with": ["PET-MAD", "PET-OMat", "MACE-MPA-0"]}], "the local density approximation": [{"method": "LDA", "program": "our DFT code", "values": {"volume": 8.85, "a": 3.065, "c": 3.264}, "minus_measured": {"volume": -0.13, "a": -0.033, "c": 0.024}, "volume_above_measured_percent": -1.4, "vCPU_hours": 0.023, "longest_run": "Our DFT code, LDA relaxation (3 atoms, 9,680 k-points, 5 steps): 11 s on 4 vCPUs (Intel Xeon)"}], "GGAs": [{"method": "AM05", "program": "VASP 6.6.1", "values": {"volume": 8.99, "a": 3.086, "c": 3.27}, "minus_measured": {"volume": 0.01, "a": -0.012, "c": 0.03}, "volume_above_measured_percent": 0.1}, {"method": "BLYP", "program": "our DFT code", "values": {"volume": 9.5, "a": 3.104, "c": 3.416}, "minus_measured": {"volume": 0.52, "a": 0.006, "c": 0.176}, "volume_above_measured_percent": 5.8, "vCPU_hours": 0.024, "longest_run": "Our DFT code, BLYP relaxation (3 atoms, 8,379 k-points, 5 steps): 10 s on 4 vCPUs (Intel Xeon)"}, {"method": "PBE", "program": "VASP 6.6.1", "values": {"volume": 9.22, "a": 3.101, "c": 3.323}, "minus_measured": {"volume": 0.24, "a": 0.003, "c": 0.083}, "volume_above_measured_percent": 2.7}, {"method": "PBE", "program": "our DFT code", "values": {"volume": 9.22, "a": 3.1, "c": 3.323}, "minus_measured": {"volume": 0.24, "a": 0.002, "c": 0.083}, "volume_above_measured_percent": 2.7, "vCPU_hours": 0.021, "longest_run": "Our DFT code, PBE relaxation (3 atoms, 8,820 k-points, 5 steps): 9 s on 4 vCPUs (AMD EPYC)"}, {"method": "PBEsol", "program": "our DFT code", "values": {"volume": 9.03, "a": 3.087, "c": 3.282}, "minus_measured": {"volume": 0.05, "a": -0.011, "c": 0.042}, "volume_above_measured_percent": 0.6, "vCPU_hours": 0.026, "longest_run": "Our DFT code, PBEsol relaxation (3 atoms, 9,680 k-points, 5 steps): 12 s on 4 vCPUs (Intel Xeon)"}, {"method": "PBEsol", "program": "VASP 6.6.1", "values": {"volume": 9.03, "a": 3.087, "c": 3.284}, "minus_measured": {"volume": 0.05, "a": -0.011, "c": 0.044}, "volume_above_measured_percent": 0.6}, {"method": "revPBE", "program": "our DFT code", "values": {"volume": 9.32, "a": 3.111, "c": 3.335}, "minus_measured": {"volume": 0.34, "a": 0.013, "c": 0.095}, "volume_above_measured_percent": 3.8, "vCPU_hours": 0.026, "longest_run": "Our DFT code, revPBE relaxation (3 atoms, 8,820 k-points, 5 steps): 12 s on 4 vCPUs (Intel Xeon)"}, {"method": "RPBE", "program": "our DFT code", "values": {"volume": 9.35, "a": 3.115, "c": 3.34}, "minus_measured": {"volume": 0.37, "a": 0.017, "c": 0.1}, "volume_above_measured_percent": 4.2, "vCPU_hours": 0.023, "longest_run": "Our DFT code, RPBE relaxation (3 atoms, 8,820 k-points, 5 steps): 11 s on 4 vCPUs (Intel Xeon)"}, {"method": "PBEsol, at 300 K with vibrations, on the crystal relaxed again in that", "program": "Our DFT code; the learned potential PET-OMAD; the learned potential PET-MAD; the learned potential PET-OMat", "relaxed_again_from": "r²SCAN", "calculation": "quasi-harmonic phonons", "notes": ["Learned potentials only chose its wavevectors and screened its stability."], "values": {"volume": 9.13}, "details": {"volume": "and 9.03 without them"}, "minus_measured": {"volume": 0.15}, "vCPU_hours": 0.61, "longest_run": "Our DFT code, PBEsol single point (12 atoms, 270 k-points): 31 s on 4 vCPUs (Intel Xeon)"}], "GGAs with dispersion forces": [{"method": "BEEF-vdW", "program": "VASP 6.6.1", "values": {"volume": 9.22, "a": 3.1, "c": 3.326}, "minus_measured": {"volume": 0.24, "a": 0.002, "c": 0.086}, "volume_above_measured_percent": 2.7}, {"method": "optB86b-vdW", "program": "VASP 6.6.1", "values": {"volume": 9.17, "a": 3.094, "c": 3.318}, "minus_measured": {"volume": 0.19, "a": -0.004, "c": 0.078}, "volume_above_measured_percent": 2.2}, {"method": "optB88-vdW", "program": "VASP 6.6.1", "values": {"volume": 9.26, "a": 3.094, "c": 3.351}, "minus_measured": {"volume": 0.28, "a": -0.004, "c": 0.111}, "volume_above_measured_percent": 3.1}, {"method": "PBE+D3", "program": "our DFT code", "values": {"volume": 8.99, "a": 3.076, "c": 3.291}, "minus_measured": {"volume": 0.01, "a": -0.022, "c": 0.051}, "volume_above_measured_percent": 0.2, "vCPU_hours": 0.022, "longest_run": "Our DFT code, PBE+D3 relaxation (3 atoms, 9,680 k-points, 5 steps): 9 s on 4 vCPUs (AMD EPYC)"}, {"method": "rev-vdW-DF2", "program": "VASP 6.6.1", "values": {"volume": 9.16, "a": 3.092, "c": 3.319}, "minus_measured": {"volume": 0.18, "a": -0.006, "c": 0.079}, "volume_above_measured_percent": 2.0}, {"method": "revPBE+D3", "program": "our DFT code", "values": {"volume": 8.88, "a": 3.066, "c": 3.273}, "minus_measured": {"volume": -0.1, "a": -0.032, "c": 0.033}, "volume_above_measured_percent": -1.1, "vCPU_hours": 0.031, "longest_run": "Our DFT code, revPBE+D3 relaxation (3 atoms, 9,680 k-points, 5 steps): 12 s on 4 vCPUs (Intel Xeon)"}, {"method": "rVV10", "program": "VASP 6.6.1", "values": {"volume": 9.32, "a": 3.103, "c": 3.352}, "minus_measured": {"volume": 0.34, "a": 0.005, "c": 0.112}, "volume_above_measured_percent": 3.8}, {"method": "vdW-DF-cx", "program": "VASP 6.6.1", "values": {"volume": 9.13, "a": 3.095, "c": 3.301}, "minus_measured": {"volume": 0.15, "a": -0.003, "c": 0.061}, "volume_above_measured_percent": 1.7}, {"method": "vdW-DF2", "program": "VASP 6.6.1", "values": {"volume": 9.59, "a": 3.101, "c": 3.457}, "minus_measured": {"volume": 0.61, "a": 0.003, "c": 0.217}, "volume_above_measured_percent": 6.9}, {"method": "vdW-DF3-opt2", "program": "VASP 6.6.1", "values": {"volume": 9.14, "a": 3.09, "c": 3.315}, "minus_measured": {"volume": 0.16, "a": -0.008, "c": 0.075}, "volume_above_measured_percent": 1.8}], "meta-GGAs": [{"method": "LAK", "program": "VASP 6.6.1", "values": {"volume": 9.27, "a": 3.096, "c": 3.35}, "minus_measured": {"volume": 0.29, "a": -0.002, "c": 0.11}, "volume_above_measured_percent": 3.3}, {"method": "MS2", "program": "VASP 6.6.1", "values": {"volume": 9.04, "a": 3.059, "c": 3.346}, "minus_measured": {"volume": 0.06, "a": -0.039, "c": 0.106}, "volume_above_measured_percent": 0.7}, {"method": "revTPSS", "program": "VASP 6.6.1", "values": {"volume": 9.02, "a": 3.085, "c": 3.284}, "minus_measured": {"volume": 0.04, "a": -0.013, "c": 0.044}, "volume_above_measured_percent": 0.5}, {"method": "r²SCAN", "program": "our DFT code", "values": {"volume": 9.11, "a": 3.09, "c": 3.306}, "minus_measured": {"volume": 0.13, "a": -0.008, "c": 0.066}, "volume_above_measured_percent": 1.5, "vCPU_hours": 0.047, "longest_run": "Our DFT code, r²SCAN relaxation (3 atoms, 8,820 k-points, 5 steps): 12 s on 4 vCPUs (AMD EPYC)"}, {"method": "r²SCAN", "program": "VASP 6.6.1", "values": {"volume": 9.11, "a": 3.09, "c": 3.307}, "minus_measured": {"volume": 0.13, "a": -0.008, "c": 0.067}, "volume_above_measured_percent": 1.5}, {"method": "r²SCAN", "program": "ABINIT 10.8.3", "values": {"volume": 9.13, "a": 3.092, "c": 3.308}, "minus_measured": {"volume": 0.15, "a": -0.006, "c": 0.068}, "volume_above_measured_percent": 1.7}, {"method": "r²SCAN+D3", "program": "our DFT code", "values": {"volume": 9.01, "a": 3.08, "c": 3.289}, "minus_measured": {"volume": 0.03, "a": -0.018, "c": 0.049}, "volume_above_measured_percent": 0.3, "vCPU_hours": 0.046, "longest_run": "Our DFT code, r²SCAN+D3 relaxation (3 atoms, 9,680 k-points, 5 steps): 16 s on 4 vCPUs (Intel Xeon)"}, {"method": "r²SCAN+D4", "program": "our DFT code", "values": {"volume": 9.05, "a": 3.086, "c": 3.292}, "minus_measured": {"volume": 0.07, "a": -0.012, "c": 0.052}, "volume_above_measured_percent": 0.8, "vCPU_hours": 0.048, "longest_run": "Our DFT code, r²SCAN+D4 relaxation (3 atoms, 9,680 k-points, 5 steps): 18 s on 4 vCPUs (Intel Xeon)"}, {"method": "r²SCAN+rVV10", "program": "our DFT code", "values": {"volume": 9.07, "a": 3.087, "c": 3.298}, "minus_measured": {"volume": 0.09, "a": -0.011, "c": 0.058}, "volume_above_measured_percent": 1.1, "vCPU_hours": 0.073, "longest_run": "Our DFT code, r²SCAN+rVV10 relaxation (3 atoms, 9,680 k-points, 5 steps): 9 s on 16 vCPUs (Intel Xeon)"}, {"method": "r²SCAN-L", "program": "VASP 6.6.1", "values": {"volume": 9.19, "a": 3.09, "c": 3.334}, "minus_measured": {"volume": 0.21, "a": -0.008, "c": 0.094}, "volume_above_measured_percent": 2.4}, {"method": "SCAN", "program": "VASP 6.6.1", "values": {"volume": 9.03, "a": 3.071, "c": 3.316}, "minus_measured": {"volume": 0.05, "a": -0.027, "c": 0.076}, "volume_above_measured_percent": 0.6}, {"method": "r²SCAN, at 300 K with vibrations", "program": "Our DFT code; the learned potential PET-OMAD; the learned potential PET-MAD; the learned potential PET-OMat", "structure_from": "r²SCAN", "calculation": "quasi-harmonic phonons", "notes": ["Learned potentials only chose its wavevectors and screened its stability."], "values": {"volume": 9.22}, "details": {"volume": "and 9.11 without them"}, "minus_measured": {"volume": 0.24}, "vCPU_hours": 1.2, "longest_run": "Our DFT code, r²SCAN single point (12 atoms, 240 k-points): 25 s on 4 vCPUs (Intel Xeon)"}], "hybrid functionals": [{"method": "B3LYP", "program": "our DFT code", "values": {"volume": 9.28, "a": 3.099, "c": 3.348}, "minus_measured": {"volume": 0.3, "a": 0.001, "c": 0.108}, "volume_above_measured_percent": 3.4, "vCPU_hours": 0.79, "longest_run": "Our DFT code, B3LYP single point (3 atoms, 10×10×10 k-mesh, spin-polarised): 55 s on 16 vCPUs (Intel Xeon)"}, {"method": "HSE06", "program": "our DFT code", "values": {"volume": 9.06, "a": 3.091, "c": 3.287}, "minus_measured": {"volume": 0.08, "a": -0.007, "c": 0.047}, "volume_above_measured_percent": 1.0, "vCPU_hours": 0.52, "longest_run": "Our DFT code, HSE06 relaxation (3 atoms, 10×10×10 k-mesh, 4 steps): 35 s on 16 vCPUs (Intel Xeon)"}, {"method": "HSE06", "program": "VASP 6.6.1", "values": {"volume": 9.04, "a": 3.076, "c": 3.31}, "minus_measured": {"volume": 0.06, "a": -0.022, "c": 0.07}, "volume_above_measured_percent": 0.7}, {"method": "HSE06+D3", "program": "our DFT code", "values": {"volume": 8.78, "a": 3.061, "c": 3.247}, "minus_measured": {"volume": -0.2, "a": -0.037, "c": 0.007}, "volume_above_measured_percent": -2.2, "vCPU_hours": 0.81, "longest_run": "Our DFT code, HSE06+D3 relaxation (3 atoms, 10×10×10 k-mesh, 5 steps): 88 s on 16 vCPUs (Intel Xeon)"}, {"method": "HSEsol", "program": "our DFT code", "values": {"volume": 8.94, "a": 3.081, "c": 3.263}, "minus_measured": {"volume": -0.04, "a": -0.017, "c": 0.023}, "volume_above_measured_percent": -0.4, "vCPU_hours": 0.49, "longest_run": "Our DFT code, HSEsol relaxation (3 atoms, 10×10×10 k-mesh, 5 steps): 39 s on 16 vCPUs (Intel Xeon)"}, {"method": "PBE0", "program": "our DFT code", "values": {"volume": 9.06, "a": 3.093, "c": 3.28}, "minus_measured": {"volume": 0.08, "a": -0.005, "c": 0.04}, "volume_above_measured_percent": 0.9, "vCPU_hours": 1.1, "longest_run": "Our DFT code, PBE0 single point (3 atoms, 10×10×10 k-mesh, spin-polarised): 2.4 min on 16 vCPUs (AMD EPYC)"}, {"method": "r²SCAN0", "program": "our DFT code", "values": {"volume": 9.0, "a": 3.089, "c": 3.268}, "minus_measured": {"volume": 0.02, "a": -0.009, "c": 0.028}, "volume_above_measured_percent": 0.3, "vCPU_hours": 0.71, "longest_run": "Our DFT code, r²SCAN0 relaxation (3 atoms, 10×10×10 k-mesh, 5 steps): 63 s on 16 vCPUs (Intel Xeon)"}, {"method": "r²SCANh", "program": "our DFT code", "values": {"volume": 9.06, "a": 3.092, "c": 3.284}, "minus_measured": {"volume": 0.08, "a": -0.006, "c": 0.044}, "volume_above_measured_percent": 1.0, "vCPU_hours": 0.63, "longest_run": "Our DFT code, r²SCANh single point (3 atoms, 10×10×10 k-mesh, spin-polarised): 39 s on 16 vCPUs (Intel Xeon)"}]}, "without_a_value": [{"methods": ["OFR2 in VASP"], "why": "Our set-up doesn't run it."}, {"methods": ["AFQMC on the volume, on r²SCAN in our DFT code"], "why": "Our set-up doesn't run it: AFQMC isn't set up for Ta, for want of an atomic dataset with which its Hartree–Fock and RPA parts are known to be sound."}]}